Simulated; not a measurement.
{"formula": "Ta", "space_group": "Im-3m", "property": "Sommerfeld coefficient", "units": {"Sommerfeld coefficient": "mJ/(mol K²)"}, "notes": ["A measured coefficient includes the enhancement of the electrons' mass by phonons and by spin fluctuations.", "The measured volume is a single paper's, mostly at room temperature, and other papers' can differ from it by 1 or 2%.", "A value from a ground state's bands leaves out spin–orbit coupling.", "The starting structure is a measured one from the Crystallography Open Database, with 1 atom in the primitive cell.", "A method without structure_from relaxed the crystal itself. Its time sums all of its runs on this crystal, with any search of magnetic orders. A method with structure_from starts from that ground state, whose runs its time leaves out, and so does one with relaxed_again_from, which then relaxes the crystal by its own method. Runs on elements and free atoms, which many crystals share, are mostly left out too. Machines differ, so like runs' times can differ severalfold. K-points are counted before symmetry."], "measured": [{"quantity": "Sommerfeld coefficient", "value": 5.87, "source": "quoted by Krnel et al., Materials, 2022"}], "calculated": {"the local density approximation": [{"method": "LDA's bands alone, averaged over about 0.1 eV", "program": "our DFT code", "values": {"Sommerfeld coefficient": 2.95}, "minus_measured": {"Sommerfeld coefficient": -2.92}, "volume_above_measured_percent": -4.5, "magnetic_order": "none", "vCPU_hours": 0.021, "longest_run": "Our DFT code, LDA relaxation (1 atom, 24×24×24 k-mesh, 4 steps): 4 s on 4 vCPUs (AMD EPYC)"}], "GGAs": [{"method": "AM05's bands alone, averaged over about 0.1 eV", "program": "VASP 6.6.1", "values": {"Sommerfeld coefficient": 3.0}, "minus_measured": {"Sommerfeld coefficient": -2.87}, "volume_above_measured_percent": -2.3, "magnetic_order": "none"}, {"method": "BLYP's bands alone, averaged over about 0.1 eV", "program": "our DFT code", "values": {"Sommerfeld coefficient": 3.34}, "minus_measured": {"Sommerfeld coefficient": -2.53}, "volume_above_measured_percent": 4.7, "magnetic_order": "none", "vCPU_hours": 0.021, "longest_run": "Our DFT code, BLYP single point (2 atoms, 2,048 k-points, spin-polarised, light settings): 4 s on 4 vCPUs (AMD EPYC)"}, {"method": "PBE's bands alone, averaged over about 0.1 eV", "program": "our DFT code", "values": {"Sommerfeld coefficient": 3.11}, "minus_measured": {"Sommerfeld coefficient": -2.76}, "volume_above_measured_percent": 1.5, "magnetic_order": "none", "vCPU_hours": 0.022, "longest_run": "Our DFT code, PBE relaxation (1 atom, 17×17×17 k-mesh, 5 steps): 5 s on 4 vCPUs (AMD EPYC)"}, {"method": "PBEsol's bands alone, averaged over about 0.1 eV", "program": "our DFT code", "values": {"Sommerfeld coefficient": 3.0}, "minus_measured": {"Sommerfeld coefficient": -2.87}, "volume_above_measured_percent": -1.9, "magnetic_order": "none", "vCPU_hours": 0.018, "longest_run": "Our DFT code, PBEsol single point (2 atoms, 2,048 k-points, spin-polarised, light settings): 3 s on 4 vCPUs (AMD EPYC)"}, {"method": "revPBE's bands alone, averaged over about 0.1 eV", "program": "our DFT code", "values": {"Sommerfeld coefficient": 3.14}, "minus_measured": {"Sommerfeld coefficient": -2.73}, "volume_above_measured_percent": 2.8, "magnetic_order": "none", "vCPU_hours": 0.021, "longest_run": "Our DFT code, revPBE single point (2 atoms, 2,048 k-points, spin-polarised, light settings): 4 s on 4 vCPUs (AMD EPYC)"}, {"method": "RPBE's bands alone, averaged over about 0.1 eV", "program": "our DFT code", "values": {"Sommerfeld coefficient": 3.16}, "minus_measured": {"Sommerfeld coefficient": -2.71}, "volume_above_measured_percent": 3.3, "magnetic_order": "none", "vCPU_hours": 0.019, "longest_run": "Our DFT code, RPBE single point (2 atoms, 2,048 k-points, spin-polarised, light settings): 4 s on 4 vCPUs (AMD EPYC)"}], "GGAs with dispersion forces": [{"method": "BEEF-vdW's bands alone, averaged over about 0.1 eV", "program": "VASP 6.6.1", "values": {"Sommerfeld coefficient": 3.17}, "minus_measured": {"Sommerfeld coefficient": -2.7}, "volume_above_measured_percent": 1.8, "magnetic_order": "none"}, {"method": "optB86b-vdW's bands alone, averaged over about 0.1 eV", "program": "VASP 6.6.1", "values": {"Sommerfeld coefficient": 3.12}, "minus_measured": {"Sommerfeld coefficient": -2.75}, "volume_above_measured_percent": -0.7, "magnetic_order": "none"}, {"method": "optB88-vdW's bands alone, averaged over about 0.1 eV", "program": "VASP 6.6.1", "values": {"Sommerfeld coefficient": 3.2}, "minus_measured": {"Sommerfeld coefficient": -2.67}, "volume_above_measured_percent": 0.5, "magnetic_order": "none"}, {"method": "PBE+D3's bands alone, averaged over about 0.1 eV", "program": "our DFT code", "values": {"Sommerfeld coefficient": 3.01}, "minus_measured": {"Sommerfeld coefficient": -2.86}, "volume_above_measured_percent": -1.5, "magnetic_order": "none", "vCPU_hours": 0.019, "longest_run": "Our DFT code, PBE+D3 relaxation (1 atom, 23×23×23 k-mesh, 4 steps): 4 s on 4 vCPUs (AMD EPYC)"}, {"method": "rev-vdW-DF2's bands alone, averaged over about 0.1 eV", "program": "VASP 6.6.1", "values": {"Sommerfeld coefficient": 3.13}, "minus_measured": {"Sommerfeld coefficient": -2.74}, "volume_above_measured_percent": -0.6, "magnetic_order": "none"}, {"method": "revPBE+D3's bands alone, averaged over about 0.1 eV", "program": "our DFT code", "values": {"Sommerfeld coefficient": 2.97}, "minus_measured": {"Sommerfeld coefficient": -2.9}, "volume_above_measured_percent": -2.6, "magnetic_order": "none", "vCPU_hours": 0.026, "longest_run": "Our DFT code, revPBE+D3 relaxation (1 atom, 17×17×17 k-mesh, 6 steps): 6 s on 4 vCPUs (AMD EPYC)"}, {"method": "rVV10's bands alone, averaged over about 0.1 eV", "program": "VASP 6.6.1", "values": {"Sommerfeld coefficient": 3.19}, "minus_measured": {"Sommerfeld coefficient": -2.68}, "volume_above_measured_percent": 3.3, "magnetic_order": "none"}, {"method": "vdW-DF-cx's bands alone, averaged over about 0.1 eV", "program": "VASP 6.6.1", "values": {"Sommerfeld coefficient": 3.05}, "minus_measured": {"Sommerfeld coefficient": -2.82}, "volume_above_measured_percent": -1.8, "magnetic_order": "none"}, {"method": "vdW-DF2's bands alone, averaged over about 0.1 eV", "program": "VASP 6.6.1", "values": {"Sommerfeld coefficient": 3.41}, "minus_measured": {"Sommerfeld coefficient": -2.46}, "volume_above_measured_percent": 6.9, "magnetic_order": "none"}, {"method": "vdW-DF3-opt2's bands alone, averaged over about 0.1 eV", "program": "VASP 6.6.1", "values": {"Sommerfeld coefficient": 3.12}, "minus_measured": {"Sommerfeld coefficient": -2.75}, "volume_above_measured_percent": -0.8, "magnetic_order": "none"}], "meta-GGAs": [{"method": "LAK's bands alone, averaged over about 0.1 eV", "program": "VASP 6.6.1", "values": {"Sommerfeld coefficient": 2.87}, "minus_measured": {"Sommerfeld coefficient": -3.0}, "volume_above_measured_percent": 4.9, "magnetic_order": "none"}, {"method": "MS2's bands alone, averaged over about 0.1 eV", "program": "VASP 6.6.1", "values": {"Sommerfeld coefficient": 2.99}, "minus_measured": {"Sommerfeld coefficient": -2.88}, "volume_above_measured_percent": -2.5, "magnetic_order": "none"}, {"method": "OFR2's bands alone, averaged over about 0.1 eV", "program": "VASP 6.6.1", "values": {"Sommerfeld coefficient": 3.06}, "minus_measured": {"Sommerfeld coefficient": -2.81}, "volume_above_measured_percent": -1.6, "magnetic_order": "none"}, {"method": "revTPSS's bands alone, averaged over about 0.1 eV", "program": "VASP 6.6.1", "values": {"Sommerfeld coefficient": 2.99}, "minus_measured": {"Sommerfeld coefficient": -2.88}, "volume_above_measured_percent": -1.9, "magnetic_order": "none"}, {"method": "r²SCAN's bands alone, averaged over about 0.1 eV", "program": "our DFT code", "values": {"Sommerfeld coefficient": 2.89}, "minus_measured": {"Sommerfeld coefficient": -2.98}, "volume_above_measured_percent": 0.2, "magnetic_order": "none", "vCPU_hours": 0.041, "longest_run": "Our DFT code, r²SCAN single point (2 atoms, 2,048 k-points, spin-polarised, light settings): 10 s on 4 vCPUs (Intel Xeon)"}, {"method": "r²SCAN's bands alone, averaged over about 0.1 eV", "program": "VASP 6.6.1", "values": {"Sommerfeld coefficient": 2.93}, "minus_measured": {"Sommerfeld coefficient": -2.94}, "volume_above_measured_percent": 0.0, "magnetic_order": "none"}, {"method": "r²SCAN+D3's bands alone, averaged over about 0.1 eV", "program": "our DFT code", "values": {"Sommerfeld coefficient": 2.85}, "minus_measured": {"Sommerfeld coefficient": -3.02}, "volume_above_measured_percent": -1.2, "magnetic_order": "none", "vCPU_hours": 0.032, "longest_run": "Our DFT code, r²SCAN+D3 single point (2 atoms, 2,048 k-points, spin-polarised, light settings): 7 s on 4 vCPUs (AMD EPYC)"}, {"method": "r²SCAN+D4's bands alone, averaged over about 0.1 eV", "program": "our DFT code", "values": {"Sommerfeld coefficient": 2.88}, "minus_measured": {"Sommerfeld coefficient": -2.99}, "volume_above_measured_percent": -0.2, "magnetic_order": "none", "vCPU_hours": 0.03, "longest_run": "Our DFT code, r²SCAN+D4 single point (2 atoms, 2,048 k-points, spin-polarised, light settings): 8 s on 4 vCPUs (AMD EPYC)"}, {"method": "r²SCAN+rVV10's bands alone, averaged over about 0.1 eV", "program": "our DFT code", "values": {"Sommerfeld coefficient": 2.86}, "minus_measured": {"Sommerfeld coefficient": -3.01}, "volume_above_measured_percent": -0.7, "magnetic_order": "none", "vCPU_hours": 0.041, "longest_run": "Our DFT code, r²SCAN+rVV10 single point (2 atoms, 2,048 k-points, spin-polarised, light settings): 9 s on 4 vCPUs (AMD EPYC)"}, {"method": "SCAN's bands alone, averaged over about 0.1 eV", "program": "VASP 6.6.1", "values": {"Sommerfeld coefficient": 2.98}, "minus_measured": {"Sommerfeld coefficient": -2.89}, "volume_above_measured_percent": -2.8, "magnetic_order": "none"}]}}